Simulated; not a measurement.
{"formula": "Sn", "space_group": "Fd-3m", "property": "thermal expansion", "units": {"linear thermal expansion": "10⁻⁶/K"}, "notes": ["The starting structure is a measured one from the Crystallography Open Database, with 2 atoms in the primitive cell.", "A method without structure_from relaxed the crystal itself. Its time sums all of its runs on this crystal, with any search of magnetic orders. A method with structure_from starts from that ground state, whose runs its time leaves out, and so does one with relaxed_again_from, which then relaxes the crystal by its own method. Runs on elements and free atoms, which many crystals share, are mostly left out too. Machines differ, so like runs' times can differ severalfold. K-points are counted before symmetry."], "notes_on_several_methods": [{"methods": "all", "note": "This first-order formula was chosen here over the full quasi-harmonic one because it matched measured expansions better, and this crystal may have been among those compared."}], "measured": [{"quantity": "linear thermal expansion", "value": 4.7, "conditions": "from −130 °C to room temperature, by x-ray diffraction, on a powder", "source": "Thewlis and Davey, Nature, 1954"}], "calculated": {"learned potentials": [{"method": "PET-MAD, quasi-harmonic to first order, on a structure that the potential relaxed and DFT didn't, at 300 K", "program": "the learned potential PET-MAD", "relaxed_again_from": "r²SCAN", "calculation": "quasi-harmonic phonons in a learned potential", "values": {"linear thermal expansion": 4.28}, "minus_measured": {"linear thermal expansion": -0.42}, "vCPU_hours": 0.057, "longest_run": "The learned potential PET-MAD, relaxation, and quasi-harmonic phonons in supercells (2-atom unit cell): 36 s on 4 vCPUs (AMD EPYC)"}, {"method": "PET-OMAD, quasi-harmonic to first order, on a structure that the potential relaxed and DFT didn't, at 300 K", "program": "the learned potential PET-OMAD", "relaxed_again_from": "r²SCAN", "calculation": "quasi-harmonic phonons in a learned potential", "values": {"linear thermal expansion": 4.51}, "minus_measured": {"linear thermal expansion": -0.19}, "vCPU_hours": 0.05, "longest_run": "The learned potential PET-OMAD, relaxation, and quasi-harmonic phonons in supercells (2-atom unit cell): 34 s on 4 vCPUs (AMD EPYC)"}, {"method": "PET-OMat, quasi-harmonic to first order, on a structure that the potential relaxed and DFT didn't, at 300 K", "program": "the learned potential PET-OMat", "relaxed_again_from": "r²SCAN", "calculation": "quasi-harmonic phonons in a learned potential", "values": {"linear thermal expansion": 7.61}, "minus_measured": {"linear thermal expansion": 2.91}, "vCPU_hours": 0.052, "longest_run": "The learned potential PET-OMat, relaxation, and quasi-harmonic phonons in supercells (2-atom unit cell): 34 s on 4 vCPUs (AMD EPYC)"}], "GGAs": [{"method": "PBEsol, quasi-harmonic to first order, at 300 K, on the crystal relaxed again in that", "program": "The DFT code; the learned potential PET-OMAD; the learned potential PET-MAD; the learned potential PET-OMat", "relaxed_again_from": "r²SCAN", "calculation": "quasi-harmonic phonons", "notes": ["Learned potentials only chose its wavevectors and screened its stability."], "values": {"linear thermal expansion": 5.76}, "minus_measured": {"linear thermal expansion": 1.06}, "vCPU_hours": 1.3, "longest_run": "PBEsol single point (12 atoms, 72 k-points, 536 eV cutoff): 82 s on 4 vCPUs (Intel Xeon)"}], "meta-GGAs": [{"method": "r²SCAN, quasi-harmonic to first order, at 300 K", "program": "The DFT code; the learned potential PET-OMAD; the learned potential PET-MAD; the learned potential PET-OMat", "structure_from": "r²SCAN", "calculation": "quasi-harmonic phonons", "notes": ["Learned potentials only chose its wavevectors and screened its stability."], "values": {"linear thermal expansion": 6.26}, "minus_measured": {"linear thermal expansion": 1.56}, "vCPU_hours": 2.6, "longest_run": "r²SCAN single point (12 atoms, 72 k-points): 62 s on 16 vCPUs (Intel Xeon)"}]}}